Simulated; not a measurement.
{"formula": "Mg2Ge", "space_group": "Fm-3m", "property": "formation and cohesive energy", "units": {"formation energy": "eV per atom", "cohesive energy": "eV per atom"}, "notes": ["A measured enthalpy of formation is usually for about 298 K, and from the elements in their standard states. It includes zero-point motion and the heat that the compound and its elements take up from 0 K, which a calculated formation energy leaves out.", "Where a quantity has two measured values, the differences are from the first that is of the same thing as the calculation.", "The starting structure is a measured one from the Crystallography Open Database, with 3 atoms in the primitive cell.", "A method without structure_from relaxed the crystal itself. Its time sums all of its runs on this crystal, with any search of magnetic orders. A method with structure_from starts from that ground state, whose runs its time leaves out, and so does one with relaxed_again_from, which then relaxes the crystal by its own method. Runs on elements and free atoms, which many crystals share, are mostly left out too. Machines differ, so like runs' times can differ severalfold. K-points are counted before symmetry."], "measured": [{"quantity": "enthalpy of formation", "value": -0.4, "conditions": "the largest of measured values that differ by 13%, taken here to be of the form with space group Fm-3m", "source": "quoted by Jund et al., arXiv:1309.7246, 2013"}, {"quantity": "enthalpy of formation", "value": -0.355, "conditions": "the smallest of measured values that differ by 13%, taken here to be of the form with space group Fm-3m", "source": "quoted by Jund et al., arXiv:1309.7246, 2013"}, {"quantity": "cohesive energy", "value": 2.7, "conditions": "as an enthalpy, which we made from the first enthalpy of formation above and the elements' measured enthalpies of atomisation at 298 K", "source": "for the elements, Cox et al., CODATA Key Values for Thermodynamics, 1989", "remark": "Vibrations, and the free atoms' spin–orbit coupling, usually put such a value below the cohesive energy that is calculated without them, most of all with light or with heavy elements."}], "calculated": {"learned potentials": [{"method": "MACE-MPA-0 (a learned potential that was trained on PBE), at its own relaxed structure and not DFT's", "program": "UPET 0.3.1; MACE 0.3.16; ASE 3.30", "values": {"formation energy": -0.271}, "minus_measured": {"formation energy": 0.129}, "vCPU_hours": 0.26, "longest_run": "The learned potentials MACE-MPA-0, PET-MAD, PET-OMat and PET-OMATPES, relaxation in each (28 atoms): 36 s on 4 vCPUs (AMD EPYC)", "time_is_shared_with": ["PET-MAD", "PET-OMATPES", "PET-OMat"]}, {"method": "PET-MAD (a learned potential that was trained on r²SCAN), at its own relaxed structure and not DFT's", "program": "UPET 0.3.1; MACE 0.3.16; ASE 3.30", "values": {"formation energy": -0.357}, "minus_measured": {"formation energy": 0.043}, "vCPU_hours": 0.26, "longest_run": "The learned potentials MACE-MPA-0, PET-MAD, PET-OMat and PET-OMATPES, relaxation in each (28 atoms): 36 s on 4 vCPUs (AMD EPYC)", "time_is_shared_with": ["PET-OMATPES", "PET-OMat", "MACE-MPA-0"]}, {"method": "PET-OMat (a learned potential that was trained on PBE), at its own relaxed structure and not DFT's", "program": "UPET 0.3.1; MACE 0.3.16; ASE 3.30", "values": {"formation energy": -0.27}, "minus_measured": {"formation energy": 0.13}, "vCPU_hours": 0.26, "longest_run": "The learned potentials MACE-MPA-0, PET-MAD, PET-OMat and PET-OMATPES, relaxation in each (28 atoms): 36 s on 4 vCPUs (AMD EPYC)", "time_is_shared_with": ["PET-MAD", "PET-OMATPES", "MACE-MPA-0"]}, {"method": "PET-OMATPES (a learned potential that was trained on r²SCAN), at its own relaxed structure and not DFT's", "program": "UPET 0.3.1; MACE 0.3.16; ASE 3.30", "values": {"formation energy": -0.346}, "minus_measured": {"formation energy": 0.054}, "vCPU_hours": 0.26, "longest_run": "The learned potentials MACE-MPA-0, PET-MAD, PET-OMat and PET-OMATPES, relaxation in each (28 atoms): 36 s on 4 vCPUs (AMD EPYC)", "time_is_shared_with": ["PET-MAD", "PET-OMat", "MACE-MPA-0"]}], "the local density approximation": [{"method": "LDA", "program": "our DFT code", "notes": ["Its PAW files were made for PBE, and in tests two programs' LDA formation energies typically differed by 0.01 eV per atom, and by 0.02 in oxides."], "values": {"formation energy": -0.311}, "minus_measured": {"formation energy": 0.089}, "vCPU_hours": 0.031, "longest_run": "Our DFT code, LDA single point with band energies (3 atoms, 7×7×7 k-mesh, bands at 11 k-points): 3 s on 4 vCPUs (Intel Xeon)"}], "GGAs": [{"method": "AM05", "program": "VASP 6.6.1", "values": {"formation energy": -0.235}, "minus_measured": {"formation energy": 0.165}}, {"method": "BLYP", "program": "our DFT code", "values": {"formation energy": -0.364}, "minus_measured": {"formation energy": 0.036}, "vCPU_hours": 0.034, "longest_run": "Our DFT code, BLYP relaxation (3 atoms, 7×7×7 k-mesh, 4 steps): 6 s on 4 vCPUs (Intel Xeon)"}, {"method": "PBE", "program": "VASP 6.6.1", "values": {"formation energy": -0.272}, "minus_measured": {"formation energy": 0.128}}, {"method": "PBE", "program": "our DFT code", "values": {"formation energy": -0.274}, "minus_measured": {"formation energy": 0.126}, "vCPU_hours": 0.039, "longest_run": "Our DFT code, PBE single point with band energies (3 atoms, 7×7×7 k-mesh, bands at 72 k-points): 4 s on 4 vCPUs (Intel Xeon)"}, {"method": "PBEsol", "program": "our DFT code", "values": {"formation energy": -0.284}, "minus_measured": {"formation energy": 0.116}, "vCPU_hours": 0.032, "longest_run": "Our DFT code, PBEsol single point with band energies (3 atoms, 7×7×7 k-mesh, bands at 11 k-points): 3 s on 4 vCPUs (Intel Xeon)"}, {"method": "PBEsol", "program": "VASP 6.6.1", "values": {"formation energy": -0.281}, "minus_measured": {"formation energy": 0.119}}, {"method": "revPBE", "program": "our DFT code", "values": {"formation energy": -0.265}, "minus_measured": {"formation energy": 0.135}, "vCPU_hours": 0.038, "longest_run": "Our DFT code, revPBE single point with band energies (3 atoms, 7×7×7 k-mesh, bands at 72 k-points): 4 s on 4 vCPUs (Intel Xeon)"}, {"method": "RPBE", "program": "our DFT code", "values": {"formation energy": -0.261}, "minus_measured": {"formation energy": 0.139}, "vCPU_hours": 0.038, "longest_run": "Our DFT code, RPBE single point with band energies (3 atoms, 7×7×7 k-mesh, bands at 72 k-points): 4 s on 4 vCPUs (Intel Xeon)"}], "GGAs with dispersion forces": [{"method": "BEEF-vdW", "program": "VASP 6.6.1", "values": {"formation energy": -0.244}, "minus_measured": {"formation energy": 0.156}}, {"method": "optB86b-vdW", "program": "VASP 6.6.1", "values": {"formation energy": -0.304}, "minus_measured": {"formation energy": 0.096}}, {"method": "optB88-vdW", "program": "VASP 6.6.1", "values": {"formation energy": -0.343}, "minus_measured": {"formation energy": 0.057}}, {"method": "PBE+D3", "program": "our DFT code", "values": {"formation energy": -0.285}, "minus_measured": {"formation energy": 0.115}, "vCPU_hours": 0.041, "longest_run": "Our DFT code, PBE+D3 relaxation (3 atoms, 7×7×7 k-mesh, 4 steps): 6 s on 4 vCPUs (Intel Xeon)"}, {"method": "rev-vdW-DF2", "program": "VASP 6.6.1", "values": {"formation energy": -0.306}, "minus_measured": {"formation energy": 0.094}}, {"method": "revPBE+D3", "program": "our DFT code", "values": {"formation energy": -0.284}, "minus_measured": {"formation energy": 0.116}, "vCPU_hours": 0.044, "longest_run": "Our DFT code, revPBE+D3 relaxation (3 atoms, 7×7×7 k-mesh, 5 steps): 9 s on 4 vCPUs (Intel Xeon)"}, {"method": "rVV10", "program": "VASP 6.6.1", "values": {"formation energy": -0.25}, "minus_measured": {"formation energy": 0.15}}, {"method": "vdW-DF-cx", "program": "VASP 6.6.1", "values": {"formation energy": -0.299}, "minus_measured": {"formation energy": 0.101}}, {"method": "vdW-DF2", "program": "VASP 6.6.1", "values": {"formation energy": -0.306}, "minus_measured": {"formation energy": 0.094}}, {"method": "vdW-DF3-opt2", "program": "VASP 6.6.1", "values": {"formation energy": -0.305}, "minus_measured": {"formation energy": 0.095}}, {"method": "BEEF-vdW, with its ensemble's spread", "program": "VASP 6.6.1", "relaxed_again_from": "r²SCAN", "uncertainty_of_the_calculation": {"formation energy": 0.15}, "values": {"formation energy": -0.244}, "minus_measured": {"formation energy": 0.156}}], "meta-GGAs": [{"method": "LAK", "program": "VASP 6.6.1", "values": {"formation energy": -0.225}, "minus_measured": {"formation energy": 0.175}}, {"method": "MS2", "program": "VASP 6.6.1", "values": {"formation energy": -0.267}, "minus_measured": {"formation energy": 0.133}}, {"method": "OFR2", "program": "VASP 6.6.1", "notes": ["In our tests this functional took one or more elements, which it isn't run on, to energies that seem too low by over 0.1 eV per atom. A compound could do the same."], "values": {"formation energy": -0.317}, "minus_measured": {"formation energy": 0.083}}, {"method": "revTPSS", "program": "VASP 6.6.1", "notes": ["In our tests this functional took one or more elements, which it isn't run on, to energies that seem too low by over 0.1 eV per atom. A compound could do the same."], "values": {"formation energy": -0.303}, "minus_measured": {"formation energy": 0.097}}, {"method": "r²SCAN", "program": "our DFT code", "values": {"formation energy": -0.351, "cohesive energy": 2.79}, "minus_measured": {"formation energy": 0.049, "cohesive energy": 0.09}, "vCPU_hours": 0.04, "longest_run": "Our DFT code, r²SCAN relaxation (3 atoms, 7×7×7 k-mesh, 2 steps): 7 s on 4 vCPUs (Intel Xeon)"}, {"method": "r²SCAN", "program": "VASP 6.6.1", "values": {"formation energy": -0.356, "cohesive energy": 2.79}, "minus_measured": {"formation energy": 0.044, "cohesive energy": 0.09}}, {"method": "r²SCAN", "program": "ABINIT 10.8.3", "values": {"formation energy": -0.355}, "minus_measured": {"formation energy": 0.045}}, {"method": "r²SCAN+D3", "program": "our DFT code", "values": {"formation energy": -0.358}, "minus_measured": {"formation energy": 0.042}, "vCPU_hours": 0.037, "longest_run": "Our DFT code, r²SCAN+D3 relaxation (3 atoms, 7×7×7 k-mesh, 4 steps): 4 s on 4 vCPUs (Intel Xeon)"}, {"method": "r²SCAN+D4", "program": "our DFT code", "values": {"formation energy": -0.371}, "minus_measured": {"formation energy": 0.029}, "vCPU_hours": 0.03, "longest_run": "Our DFT code, r²SCAN+D4 relaxation (3 atoms, 7×7×7 k-mesh, 4 steps): 4 s on 4 vCPUs (Intel Xeon)"}, {"method": "r²SCAN+rVV10", "program": "our DFT code", "values": {"formation energy": -0.349, "cohesive energy": 2.91}, "minus_measured": {"formation energy": 0.051, "cohesive energy": 0.21}, "vCPU_hours": 0.038, "longest_run": "Our DFT code, r²SCAN+rVV10 relaxation (3 atoms, 7×7×7 k-mesh, 4 steps): 6 s on 4 vCPUs (Intel Xeon)"}, {"method": "r²SCAN-L", "program": "VASP 6.6.1", "notes": ["In our tests this functional took one or more elements, which it isn't run on, to energies that seem too low by over 0.1 eV per atom. A compound could do the same."], "values": {"formation energy": -0.329}, "minus_measured": {"formation energy": 0.071}}, {"method": "SCAN", "program": "VASP 6.6.1", "values": {"formation energy": -0.319}, "minus_measured": {"formation energy": 0.081}}], "hybrid functionals": [{"method": "B3LYP", "program": "our DFT code", "values": {"formation energy": -0.412}, "minus_measured": {"formation energy": -0.012}, "vCPU_hours": 0.14, "longest_run": "Our DFT code, B3LYP relaxation (3 atoms, 5×5×5 k-mesh, 4 steps): 14 s on 16 vCPUs (Intel Xeon)"}, {"method": "HSE06", "program": "our DFT code", "values": {"formation energy": -0.322}, "minus_measured": {"formation energy": 0.078}, "vCPU_hours": 0.11, "longest_run": "Our DFT code, HSE06 single point with band energies (3 atoms, 6×6×6 k-mesh, bands at 1 k-point): 8 s on 16 vCPUs (Intel Xeon)"}, {"method": "HSE06", "program": "VASP 6.6.1", "values": {"formation energy": -0.32}, "minus_measured": {"formation energy": 0.08}}, {"method": "HSE06+D3", "program": "our DFT code", "values": {"formation energy": -0.341}, "minus_measured": {"formation energy": 0.059}, "vCPU_hours": 0.13, "longest_run": "Our DFT code, HSE06+D3 relaxation (3 atoms, 5×5×5 k-mesh, 4 steps): 12 s on 16 vCPUs (Intel Xeon)"}, {"method": "HSEsol", "program": "our DFT code", "values": {"formation energy": -0.327}, "minus_measured": {"formation energy": 0.073}, "vCPU_hours": 0.14, "longest_run": "Our DFT code, HSEsol relaxation (3 atoms, 5×5×5 k-mesh, 4 steps): 14 s on 16 vCPUs (Intel Xeon)"}, {"method": "PBE0", "program": "our DFT code", "values": {"formation energy": -0.33}, "minus_measured": {"formation energy": 0.07}, "vCPU_hours": 0.14, "longest_run": "Our DFT code, PBE0 relaxation (3 atoms, 5×5×5 k-mesh, 3 steps): 11 s on 16 vCPUs (Intel Xeon)"}, {"method": "r²SCAN0", "program": "our DFT code", "values": {"formation energy": -0.378}, "minus_measured": {"formation energy": 0.022}, "vCPU_hours": 0.16, "longest_run": "Our DFT code, r²SCAN0 relaxation (3 atoms, 5×5×5 k-mesh, 4 steps): 16 s on 16 vCPUs (Intel Xeon)"}, {"method": "r²SCANh", "program": "our DFT code", "values": {"formation energy": -0.364}, "minus_measured": {"formation energy": 0.036}, "vCPU_hours": 0.12, "longest_run": "Our DFT code, r²SCAN relaxation (3 atoms, 7×7×7 k-mesh, 2 steps): 7 s on 4 vCPUs (Intel Xeon)"}], "the RPA": [{"method": "RPA", "program": "VASP 6.6.1", "structure_from": "r²SCAN", "uncertainty_of_the_calculation": {"formation energy": 0.03, "cohesive energy": 0.05}, "notes": ["The RPA's orbitals, r²SCAN's and not PBEsol's, were chosen here partly because they matched measured energies and volumes slightly better, in tests that may have included this crystal."], "values": {"formation energy": -0.38, "cohesive energy": 2.58}, "minus_measured": {"formation energy": 0.02, "cohesive energy": -0.12}}], "quantum Monte Carlo and coupled clusters": [{"method": "AFQMC", "program": "Our DFT code; VASP 6.6.1", "structure_from": "r²SCAN", "uncertainty_of_the_calculation": {"cohesive energy": 0.06}, "notes": ["Our DFT code calculated the energy by auxiliary-field quantum Monte Carlo (AFQMC) for the structure that r²SCAN relaxed, in a supercell of 12 atoms at one k-point, with a basis made from PBEsol's orbitals. VASP carried it to the infinite crystal by the random-phase approximation (RPA) on Hartree–Fock orbitals."], "values": {"cohesive energy": 2.74}, "minus_measured": {"cohesive energy": 0.04}}]}, "without_a_value": [{"methods": ["diffusion Monte Carlo on cohesion, on r²SCAN in our DFT code, using Quantum ESPRESSO 7.5 only for DFT steps"], "why": "It gave no result. The calculation failed on Mg₂Ge in Fm-3m. It has almost no gap in LDA, whose orbitals this tool takes, and the tool is set up only for a clear one."}]}